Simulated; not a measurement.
{"formula": "CdS", "space_group": "P6_3mc", "property": "stiffness", "units": {"bulk modulus": "GPa", "elastic constant C₁₁": "GPa", "elastic constant C₁₂": "GPa", "elastic constant C₁₃": "GPa", "elastic constant C₃₃": "GPa", "elastic constant C₄₄": "GPa"}, "notes": ["Crystals usually soften as they warm, so a modulus that is measured at room temperature tends to lie below the true one at 0 K.", "The starting structure is a measured one from the Crystallography Open Database, with 4 atoms in the primitive cell.", "A method without structure_from relaxed the crystal itself. Its time sums all of its runs on this crystal, with any search of magnetic orders. A method with structure_from starts from that ground state, whose runs its time leaves out, and so does one with relaxed_again_from, which then relaxes the crystal by its own method. Runs on elements and free atoms, which many crystals share, are mostly left out too. Machines differ, so like runs' times can differ severalfold. K-points are counted before symmetry."], "measured": [{"quantity": "bulk modulus", "value": 62, "source": "quoted by Tan et al., Acta Physica Polonica A, 2011"}, {"quantity": "isotropic Poisson's ratio", "value": 0.364, "conditions": "from the elastic constants, on a single crystal", "source": "quoted by Toher et al., arXiv:1611.05714, 2016"}, {"quantity": "elastic constant C₁₁", "value": 86.5, "source": "quoted by Planelles et al., arXiv:1611.00973, 2016"}, {"quantity": "elastic constant C₁₂", "value": 54, "source": "quoted by Planelles et al., arXiv:1611.00973, 2016"}, {"quantity": "elastic constant C₁₃", "value": 47.3, "source": "quoted by Planelles et al., arXiv:1611.00973, 2016"}, {"quantity": "elastic constant C₃₃", "value": 94.4, "source": "quoted by Planelles et al., arXiv:1611.00973, 2016"}, {"quantity": "elastic constant C₄₄", "value": 15, "source": "quoted by Planelles et al., arXiv:1611.00973, 2016"}], "calculated": {"the local density approximation": [{"method": "LDA", "program": "our DFT code", "structure_from": "LDA", "calculation": "small strains", "values": {"bulk modulus": 67.8, "isotropic Poisson's ratio": 0.376, "elastic constant C₁₁": 93.6, "elastic constant C₁₂": 58.2, "elastic constant C₁₃": 50.6, "elastic constant C₃₃": 104, "elastic constant C₄₄": 15.8}, "minus_measured": {"bulk modulus": 5.8, "isotropic Poisson's ratio": 0.012, "elastic constant C₁₁": 7.1, "elastic constant C₁₂": 4.2, "elastic constant C₁₃": 3.3, "elastic constant C₃₃": 10, "elastic constant C₄₄": 0.8}, "vCPU_hours": 0.051, "longest_run": "Our DFT code, LDA relaxation in a fixed cell for the elastic constants (4 atoms, 245 k-points, 3 steps): 18 s on 4 vCPUs (Intel Xeon)"}], "GGAs": [{"method": "AM05", "program": "VASP 6.6.1", "structure_from": "AM05", "calculation": "small strains", "values": {"bulk modulus": 58.2, "isotropic Poisson's ratio": 0.356, "elastic constant C₁₁": 84.7, "elastic constant C₁₂": 48.5, "elastic constant C₁₃": 41.0, "elastic constant C₃₃": 92.9, "elastic constant C₄₄": 16.1}, "minus_measured": {"bulk modulus": -3.8, "isotropic Poisson's ratio": -0.008, "elastic constant C₁₁": -1.8, "elastic constant C₁₂": -5.5, "elastic constant C₁₃": -6.3, "elastic constant C₃₃": -1.5, "elastic constant C₄₄": 1.1}}, {"method": "BLYP", "program": "our DFT code", "structure_from": "BLYP", "calculation": "small strains", "values": {"bulk modulus": 46.3, "isotropic Poisson's ratio": 0.331, "elastic constant C₁₁": 71.3, "elastic constant C₁₂": 37.2, "elastic constant C₁₃": 29.9, "elastic constant C₃₃": 79.7, "elastic constant C₄₄": 15.3}, "minus_measured": {"bulk modulus": -15.7, "isotropic Poisson's ratio": -0.033, "elastic constant C₁₁": -15.2, "elastic constant C₁₂": -16.8, "elastic constant C₁₃": -17.4, "elastic constant C₃₃": -14.7, "elastic constant C₄₄": 0.3}, "vCPU_hours": 0.12, "longest_run": "Our DFT code, BLYP relaxation in a fixed cell for the elastic constants (4 atoms, 600 k-points, 3 steps): 29 s on 4 vCPUs (Intel Xeon)"}, {"method": "PBE", "program": "our DFT code", "structure_from": "PBE", "calculation": "small strains", "values": {"bulk modulus": 53.2, "isotropic Poisson's ratio": 0.354, "elastic constant C₁₁": 77.8, "elastic constant C₁₂": 44.5, "elastic constant C₁₃": 37.2, "elastic constant C₃₃": 85.6, "elastic constant C₄₄": 15.1}, "minus_measured": {"bulk modulus": -8.8, "isotropic Poisson's ratio": -0.01, "elastic constant C₁₁": -8.7, "elastic constant C₁₂": -9.5, "elastic constant C₁₃": -10.1, "elastic constant C₃₃": -8.8, "elastic constant C₄₄": 0.1}, "vCPU_hours": 0.14, "longest_run": "Our DFT code, PBE relaxation in a fixed cell for the elastic constants (4 atoms, 245 k-points, 3 steps): 50 s on 4 vCPUs (Intel Xeon)"}, {"method": "PBEsol", "program": "our DFT code", "structure_from": "PBEsol", "calculation": "small strains", "values": {"bulk modulus": 61.2, "isotropic Poisson's ratio": 0.371, "elastic constant C₁₁": 85.8, "elastic constant C₁₂": 52.5, "elastic constant C₁₃": 45.0, "elastic constant C₃₃": 94.4, "elastic constant C₄₄": 15.1}, "minus_measured": {"bulk modulus": -0.8, "isotropic Poisson's ratio": 0.007, "elastic constant C₁₁": -0.7, "elastic constant C₁₂": -1.5, "elastic constant C₁₃": -2.3, "elastic constant C₃₃": 0.0, "elastic constant C₄₄": 0.1}, "vCPU_hours": 0.044, "longest_run": "Our DFT code, PBEsol relaxation in a fixed cell for the elastic constants (4 atoms, 245 k-points, 3 steps): 12 s on 4 vCPUs (Intel Xeon)"}, {"method": "revPBE", "program": "our DFT code", "structure_from": "revPBE", "calculation": "small strains", "values": {"bulk modulus": 48.5, "isotropic Poisson's ratio": 0.341, "elastic constant C₁₁": 73.1, "elastic constant C₁₂": 39.7, "elastic constant C₁₃": 32.6, "elastic constant C₃₃": 80.2, "elastic constant C₄₄": 15.1}, "minus_measured": {"bulk modulus": -13.5, "isotropic Poisson's ratio": -0.023, "elastic constant C₁₁": -13.4, "elastic constant C₁₂": -14.3, "elastic constant C₁₃": -14.7, "elastic constant C₃₃": -14.2, "elastic constant C₄₄": 0.1}, "vCPU_hours": 0.052, "longest_run": "Our DFT code, revPBE relaxation in a fixed cell for the elastic constants (4 atoms, 245 k-points, 3 steps): 14 s on 4 vCPUs (Intel Xeon)"}, {"method": "RPBE", "program": "our DFT code", "structure_from": "RPBE", "calculation": "small strains", "values": {"bulk modulus": 46.9, "isotropic Poisson's ratio": 0.337, "elastic constant C₁₁": 71.6, "elastic constant C₁₂": 38.2, "elastic constant C₁₃": 31.1, "elastic constant C₃₃": 78.4, "elastic constant C₄₄": 15.1}, "minus_measured": {"bulk modulus": -15.1, "isotropic Poisson's ratio": -0.027, "elastic constant C₁₁": -14.9, "elastic constant C₁₂": -15.8, "elastic constant C₁₃": -16.2, "elastic constant C₃₃": -16.0, "elastic constant C₄₄": 0.1}, "vCPU_hours": 0.056, "longest_run": "Our DFT code, RPBE relaxation in a fixed cell for the elastic constants (4 atoms, 245 k-points, 3 steps): 18 s on 4 vCPUs (Intel Xeon)"}], "GGAs with dispersion forces": [{"method": "BEEF-vdW", "program": "VASP 6.6.1", "structure_from": "BEEF-vdW", "calculation": "small strains", "values": {"bulk modulus": 49.9, "isotropic Poisson's ratio": 0.354, "elastic constant C₁₁": 72.7, "elastic constant C₁₂": 41.5, "elastic constant C₁₃": 34.8, "elastic constant C₃₃": 82.0, "elastic constant C₄₄": 14.0}, "minus_measured": {"bulk modulus": -12.1, "isotropic Poisson's ratio": -0.01, "elastic constant C₁₁": -13.8, "elastic constant C₁₂": -12.5, "elastic constant C₁₃": -12.5, "elastic constant C₃₃": -12.4, "elastic constant C₄₄": -1.0}}, {"method": "optB86b-vdW", "program": "VASP 6.6.1", "structure_from": "optB86b-vdW", "calculation": "small strains", "values": {"bulk modulus": 57.9, "isotropic Poisson's ratio": 0.378, "elastic constant C₁₁": 79.5, "elastic constant C₁₂": 50.4, "elastic constant C₁₃": 43.1, "elastic constant C₃₃": 88.9, "elastic constant C₄₄": 13.3}, "minus_measured": {"bulk modulus": -4.1, "isotropic Poisson's ratio": 0.014, "elastic constant C₁₁": -7.0, "elastic constant C₁₂": -3.6, "elastic constant C₁₃": -4.2, "elastic constant C₃₃": -5.5, "elastic constant C₄₄": -1.7}}, {"method": "optB88-vdW", "program": "VASP 6.6.1", "structure_from": "optB88-vdW", "calculation": "small strains", "values": {"bulk modulus": 56.1, "isotropic Poisson's ratio": 0.375, "elastic constant C₁₁": 77.7, "elastic constant C₁₂": 48.5, "elastic constant C₁₃": 41.3, "elastic constant C₃₃": 87.4, "elastic constant C₄₄": 13.3}, "minus_measured": {"bulk modulus": -5.9, "isotropic Poisson's ratio": 0.011, "elastic constant C₁₁": -8.8, "elastic constant C₁₂": -5.5, "elastic constant C₁₃": -6.0, "elastic constant C₃₃": -7.0, "elastic constant C₄₄": -1.7}}, {"method": "PBE+D3", "program": "our DFT code", "structure_from": "PBE+D3", "calculation": "small strains", "values": {"bulk modulus": 58.8, "isotropic Poisson's ratio": 0.377, "elastic constant C₁₁": 80.8, "elastic constant C₁₂": 51.0, "elastic constant C₁₃": 43.6, "elastic constant C₃₃": 90.6, "elastic constant C₄₄": 13.6}, "minus_measured": {"bulk modulus": -3.2, "isotropic Poisson's ratio": 0.013, "elastic constant C₁₁": -5.7, "elastic constant C₁₂": -3.0, "elastic constant C₁₃": -3.7, "elastic constant C₃₃": -3.8, "elastic constant C₄₄": -1.4}, "vCPU_hours": 0.094, "longest_run": "Our DFT code, PBE+D3 relaxation in a fixed cell for the elastic constants (4 atoms, 245 k-points, 3 steps): 45 s on 4 vCPUs (Intel Xeon)"}, {"method": "rev-vdW-DF2", "program": "VASP 6.6.1", "structure_from": "rev-vdW-DF2", "calculation": "small strains", "values": {"bulk modulus": 56.9, "isotropic Poisson's ratio": 0.374, "elastic constant C₁₁": 78.9, "elastic constant C₁₂": 49.1, "elastic constant C₁₃": 41.8, "elastic constant C₃₃": 88.6, "elastic constant C₄₄": 13.6}, "minus_measured": {"bulk modulus": -5.1, "isotropic Poisson's ratio": 0.01, "elastic constant C₁₁": -7.6, "elastic constant C₁₂": -4.9, "elastic constant C₁₃": -5.5, "elastic constant C₃₃": -5.8, "elastic constant C₄₄": -1.4}}, {"method": "revPBE+D3", "program": "our DFT code", "structure_from": "revPBE+D3", "calculation": "small strains", "values": {"bulk modulus": 58.8, "isotropic Poisson's ratio": 0.391, "elastic constant C₁₁": 77.8, "elastic constant C₁₂": 52.1, "elastic constant C₁₃": 45.0, "elastic constant C₃₃": 89.1, "elastic constant C₄₄": 11.9}, "minus_measured": {"bulk modulus": -3.2, "isotropic Poisson's ratio": 0.027, "elastic constant C₁₁": -8.7, "elastic constant C₁₂": -1.9, "elastic constant C₁₃": -2.3, "elastic constant C₃₃": -5.3, "elastic constant C₄₄": -3.1}, "vCPU_hours": 0.061, "longest_run": "Our DFT code, revPBE+D3 relaxation in a fixed cell for the elastic constants (4 atoms, 245 k-points, 3 steps): 20 s on 4 vCPUs (Intel Xeon)"}, {"method": "rVV10", "program": "VASP 6.6.1", "structure_from": "rVV10", "calculation": "small strains", "values": {"bulk modulus": 55.1, "isotropic Poisson's ratio": 0.375, "elastic constant C₁₁": 76.2, "elastic constant C₁₂": 47.6, "elastic constant C₁₃": 40.7, "elastic constant C₃₃": 86.0, "elastic constant C₄₄": 12.9}, "minus_measured": {"bulk modulus": -6.9, "isotropic Poisson's ratio": 0.011, "elastic constant C₁₁": -10.3, "elastic constant C₁₂": -6.4, "elastic constant C₁₃": -6.6, "elastic constant C₃₃": -8.4, "elastic constant C₄₄": -2.1}}, {"method": "vdW-DF-cx", "program": "VASP 6.6.1", "structure_from": "vdW-DF-cx", "calculation": "small strains", "values": {"bulk modulus": 59.6, "isotropic Poisson's ratio": 0.381, "elastic constant C₁₁": 81.2, "elastic constant C₁₂": 52.1, "elastic constant C₁₃": 44.8, "elastic constant C₃₃": 90.8, "elastic constant C₄₄": 13.3}, "minus_measured": {"bulk modulus": -2.4, "isotropic Poisson's ratio": 0.017, "elastic constant C₁₁": -5.3, "elastic constant C₁₂": -1.9, "elastic constant C₁₃": -2.5, "elastic constant C₃₃": -3.6, "elastic constant C₄₄": -1.7}}, {"method": "vdW-DF2", "program": "VASP 6.6.1", "structure_from": "vdW-DF2", "calculation": "small strains", "values": {"bulk modulus": 46.1, "isotropic Poisson's ratio": 0.353, "elastic constant C₁₁": 67.4, "elastic constant C₁₂": 38.3, "elastic constant C₁₃": 31.7, "elastic constant C₃₃": 76.5, "elastic constant C₄₄": 12.9}, "minus_measured": {"bulk modulus": -15.9, "isotropic Poisson's ratio": -0.011, "elastic constant C₁₁": -19.1, "elastic constant C₁₂": -15.7, "elastic constant C₁₃": -15.6, "elastic constant C₃₃": -17.9, "elastic constant C₄₄": -2.1}}, {"method": "vdW-DF3-opt2", "program": "VASP 6.6.1", "structure_from": "vdW-DF3-opt2", "calculation": "small strains", "values": {"bulk modulus": 58.1, "isotropic Poisson's ratio": 0.376, "elastic constant C₁₁": 80.1, "elastic constant C₁₂": 50.3, "elastic constant C₁₃": 43.0, "elastic constant C₃₃": 90.0, "elastic constant C₄₄": 13.6}, "minus_measured": {"bulk modulus": -3.9, "isotropic Poisson's ratio": 0.012, "elastic constant C₁₁": -6.4, "elastic constant C₁₂": -3.7, "elastic constant C₁₃": -4.3, "elastic constant C₃₃": -4.4, "elastic constant C₄₄": -1.4}}], "meta-GGAs": [{"method": "LAK", "program": "VASP 6.6.1", "structure_from": "LAK", "calculation": "small strains", "values": {"bulk modulus": 57.5, "isotropic Poisson's ratio": 0.36, "elastic constant C₁₁": 80.2, "elastic constant C₁₂": 47.3, "elastic constant C₁₃": 43.8, "elastic constant C₃₃": 87.4, "elastic constant C₄₄": 17.6}, "minus_measured": {"bulk modulus": -4.5, "isotropic Poisson's ratio": -0.004, "elastic constant C₁₁": -6.3, "elastic constant C₁₂": -6.7, "elastic constant C₁₃": -3.5, "elastic constant C₃₃": -7.0, "elastic constant C₄₄": 2.6}}, {"method": "MS2", "program": "VASP 6.6.1", "structure_from": "MS2", "calculation": "small strains", "values": {"bulk modulus": 60.1, "isotropic Poisson's ratio": 0.375, "elastic constant C₁₁": 83.5, "elastic constant C₁₂": 51.6, "elastic constant C₁₃": 45.0, "elastic constant C₃₃": 90.4, "elastic constant C₄₄": 14.4}, "minus_measured": {"bulk modulus": -1.9, "isotropic Poisson's ratio": 0.011, "elastic constant C₁₁": -3.0, "elastic constant C₁₂": -2.4, "elastic constant C₁₃": -2.3, "elastic constant C₃₃": -4.0, "elastic constant C₄₄": -0.6}}, {"method": "OFR2", "program": "VASP 6.6.1", "structure_from": "OFR2", "calculation": "small strains", "values": {"bulk modulus": 61.6, "isotropic Poisson's ratio": 0.379, "elastic constant C₁₁": 85.0, "elastic constant C₁₂": 53.8, "elastic constant C₁₃": 46.0, "elastic constant C₃₃": 92.3, "elastic constant C₄₄": 14.0}, "minus_measured": {"bulk modulus": -0.4, "isotropic Poisson's ratio": 0.015, "elastic constant C₁₁": -1.5, "elastic constant C₁₂": -0.2, "elastic constant C₁₃": -1.3, "elastic constant C₃₃": -2.1, "elastic constant C₄₄": -1.0}}, {"method": "revTPSS", "program": "VASP 6.6.1", "structure_from": "revTPSS", "calculation": "small strains", "values": {"bulk modulus": 55.3, "isotropic Poisson's ratio": 0.375, "elastic constant C₁₁": 77.1, "elastic constant C₁₂": 48.0, "elastic constant C₁₃": 41.4, "elastic constant C₃₃": 82.0, "elastic constant C₄₄": 13.4}, "minus_measured": {"bulk modulus": -6.7, "isotropic Poisson's ratio": 0.011, "elastic constant C₁₁": -9.4, "elastic constant C₁₂": -6.0, "elastic constant C₁₃": -5.9, "elastic constant C₃₃": -12.4, "elastic constant C₄₄": -1.6}}, {"method": "r²SCAN", "program": "our DFT code", "structure_from": "r²SCAN", "calculation": "small strains", "values": {"bulk modulus": 60.3, "isotropic Poisson's ratio": 0.372, "elastic constant C₁₁": 84.2, "elastic constant C₁₂": 51.9, "elastic constant C₁₃": 44.5, "elastic constant C₃₃": 92.7, "elastic constant C₄₄": 14.8}, "minus_measured": {"bulk modulus": -1.7, "isotropic Poisson's ratio": 0.008, "elastic constant C₁₁": -2.3, "elastic constant C₁₂": -2.1, "elastic constant C₁₃": -2.8, "elastic constant C₃₃": -1.7, "elastic constant C₄₄": -0.2}, "vCPU_hours": 0.082, "longest_run": "Our DFT code, r²SCAN relaxation in a fixed cell for the elastic constants (4 atoms, 245 k-points, 3 steps): 25 s on 4 vCPUs (Intel Xeon)"}, {"method": "r²SCAN", "program": "VASP 6.6.1", "structure_from": "r²SCAN", "calculation": "small strains", "values": {"bulk modulus": 60.4, "isotropic Poisson's ratio": 0.371, "elastic constant C₁₁": 84.5, "elastic constant C₁₂": 52.0, "elastic constant C₁₃": 44.4, "elastic constant C₃₃": 93.1, "elastic constant C₄₄": 14.9}, "minus_measured": {"bulk modulus": -1.6, "isotropic Poisson's ratio": 0.007, "elastic constant C₁₁": -2.0, "elastic constant C₁₂": -2.0, "elastic constant C₁₃": -2.9, "elastic constant C₃₃": -1.3, "elastic constant C₄₄": -0.1}}, {"method": "r²SCAN+D3", "program": "our DFT code", "structure_from": "r²SCAN+D3", "calculation": "small strains", "values": {"bulk modulus": 62.7, "isotropic Poisson's ratio": 0.381, "elastic constant C₁₁": 85.7, "elastic constant C₁₂": 54.9, "elastic constant C₁₃": 47.3, "elastic constant C₃₃": 94.1, "elastic constant C₄₄": 14.2}, "minus_measured": {"bulk modulus": 0.7, "isotropic Poisson's ratio": 0.017, "elastic constant C₁₁": -0.8, "elastic constant C₁₂": 0.9, "elastic constant C₁₃": 0.0, "elastic constant C₃₃": -0.3, "elastic constant C₄₄": -0.8}, "vCPU_hours": 0.099, "longest_run": "Our DFT code, r²SCAN+D3 relaxation in a fixed cell for the elastic constants (4 atoms, 245 k-points, 3 steps): 35 s on 4 vCPUs (Intel Xeon)"}, {"method": "r²SCAN+D4", "program": "our DFT code", "structure_from": "r²SCAN+D4", "calculation": "small strains", "values": {"bulk modulus": 62.2, "isotropic Poisson's ratio": 0.379, "elastic constant C₁₁": 85.5, "elastic constant C₁₂": 54.2, "elastic constant C₁₃": 46.7, "elastic constant C₃₃": 93.8, "elastic constant C₄₄": 14.4}, "minus_measured": {"bulk modulus": 0.2, "isotropic Poisson's ratio": 0.015, "elastic constant C₁₁": -1.0, "elastic constant C₁₂": 0.2, "elastic constant C₁₃": -0.6, "elastic constant C₃₃": -0.6, "elastic constant C₄₄": -0.6}, "vCPU_hours": 0.12, "longest_run": "Our DFT code, r²SCAN+D4 relaxation in a fixed cell for the elastic constants (4 atoms, 245 k-points, 3 steps): 35 s on 4 vCPUs (Intel Xeon)"}, {"method": "r²SCAN+rVV10", "program": "our DFT code", "structure_from": "r²SCAN+rVV10", "calculation": "small strains", "values": {"bulk modulus": 62.9, "isotropic Poisson's ratio": 0.384, "elastic constant C₁₁": 85.3, "elastic constant C₁₂": 55.2, "elastic constant C₁₃": 47.9, "elastic constant C₃₃": 93.8, "elastic constant C₄₄": 13.9}, "minus_measured": {"bulk modulus": 0.9, "isotropic Poisson's ratio": 0.02, "elastic constant C₁₁": -1.2, "elastic constant C₁₂": 1.2, "elastic constant C₁₃": 0.6, "elastic constant C₃₃": -0.6, "elastic constant C₄₄": -1.1}, "vCPU_hours": 0.15, "longest_run": "Our DFT code, r²SCAN+rVV10 relaxation in a fixed cell for the elastic constants (4 atoms, 245 k-points, 3 steps): 32 s on 4 vCPUs (Intel Xeon)"}, {"method": "SCAN", "program": "VASP 6.6.1", "structure_from": "SCAN", "calculation": "small strains", "values": {"bulk modulus": 61.6, "isotropic Poisson's ratio": 0.372, "elastic constant C₁₁": 85.8, "elastic constant C₁₂": 53.3, "elastic constant C₁₃": 45.8, "elastic constant C₃₃": 92.8, "elastic constant C₄₄": 15.5}, "minus_measured": {"bulk modulus": -0.4, "isotropic Poisson's ratio": 0.008, "elastic constant C₁₁": -0.7, "elastic constant C₁₂": -0.7, "elastic constant C₁₃": -1.5, "elastic constant C₃₃": -1.6, "elastic constant C₄₄": 0.5}}], "hybrid functionals": [{"method": "B3LYP", "program": "our DFT code", "structure_from": "B3LYP", "calculation": "small strains in a hybrid", "notes": ["Our DFT code strained the relaxed crystal in B3LYP. Its stresses are corrected for a coarse k-mesh by runs of r²SCAN."], "values": {"bulk modulus": 53.4, "isotropic Poisson's ratio": 0.339, "elastic constant C₁₁": 80.7, "elastic constant C₁₂": 43.3, "elastic constant C₁₃": 35.6, "elastic constant C₃₃": 90.0, "elastic constant C₄₄": 16.8}, "minus_measured": {"bulk modulus": -8.6, "isotropic Poisson's ratio": -0.025, "elastic constant C₁₁": -5.8, "elastic constant C₁₂": -10.7, "elastic constant C₁₃": -11.7, "elastic constant C₃₃": -4.4, "elastic constant C₄₄": 1.8}, "vCPU_hours": 0.5, "longest_run": "Our DFT code, B3LYP relaxation in a fixed cell for the elastic constants (4 atoms, 75 k-points, 2 steps): 50 s on 16 vCPUs (AMD EPYC)"}, {"method": "HSE06", "program": "our DFT code", "structure_from": "HSE06", "calculation": "small strains in HSE06", "notes": ["Our DFT code strained the relaxed crystal in HSE06. Its stresses are corrected for a coarse k-mesh by runs of r²SCAN."], "values": {"bulk modulus": 59.1, "isotropic Poisson's ratio": 0.359, "elastic constant C₁₁": 85.4, "elastic constant C₁₂": 49.6, "elastic constant C₁₃": 42.3, "elastic constant C₃₃": 92.9, "elastic constant C₄₄": 16.2}, "minus_measured": {"bulk modulus": -2.9, "isotropic Poisson's ratio": -0.005, "elastic constant C₁₁": -1.1, "elastic constant C₁₂": -4.4, "elastic constant C₁₃": -5.0, "elastic constant C₃₃": -1.5, "elastic constant C₄₄": 1.2}, "vCPU_hours": 0.48, "longest_run": "Our DFT code, HSE06 relaxation in a fixed cell for the elastic constants (4 atoms, 75 k-points, 2 steps): 32 s on 16 vCPUs (Intel Xeon)"}, {"method": "HSE06+D3", "program": "our DFT code", "structure_from": "HSE06+D3", "calculation": "small strains in HSE06", "notes": ["Our DFT code strained the relaxed crystal in HSE06+D3. Its stresses are corrected for a coarse k-mesh by runs of r²SCAN+rVV10."], "values": {"bulk modulus": 65.6, "isotropic Poisson's ratio": 0.381, "elastic constant C₁₁": 89.6, "elastic constant C₁₂": 57.4, "elastic constant C₁₃": 49.1, "elastic constant C₃₃": 99.7, "elastic constant C₄₄": 14.6}, "minus_measured": {"bulk modulus": 3.6, "isotropic Poisson's ratio": 0.017, "elastic constant C₁₁": 3.1, "elastic constant C₁₂": 3.4, "elastic constant C₁₃": 1.8, "elastic constant C₃₃": 5.3, "elastic constant C₄₄": -0.4}, "vCPU_hours": 0.62, "longest_run": "Our DFT code, r²SCAN+rVV10 relaxation in a fixed cell for the elastic constants (4 atoms, 245 k-points, 3 steps): 44 s on 4 vCPUs (Intel Xeon)"}, {"method": "HSEsol", "program": "our DFT code", "structure_from": "HSEsol", "calculation": "small strains in a hybrid", "notes": ["Our DFT code strained the relaxed crystal in HSEsol. Its stresses are corrected for a coarse k-mesh by runs of r²SCAN."], "values": {"bulk modulus": 65.0, "isotropic Poisson's ratio": 0.368, "elastic constant C₁₁": 91.7, "elastic constant C₁₂": 55.2, "elastic constant C₁₃": 47.8, "elastic constant C₃₃": 99.8, "elastic constant C₄₄": 16.4}, "minus_measured": {"bulk modulus": 3.0, "isotropic Poisson's ratio": 0.004, "elastic constant C₁₁": 5.2, "elastic constant C₁₂": 1.2, "elastic constant C₁₃": 0.5, "elastic constant C₃₃": 5.4, "elastic constant C₄₄": 1.4}, "vCPU_hours": 0.59, "longest_run": "Our DFT code, HSEsol relaxation in a fixed cell for the elastic constants (4 atoms, 75 k-points, 3 steps): 43 s on 16 vCPUs (AMD EPYC)"}, {"method": "PBE0", "program": "our DFT code", "structure_from": "PBE0", "calculation": "small strains in a hybrid", "notes": ["Our DFT code strained the relaxed crystal in PBE0. Its stresses are corrected for a coarse k-mesh by runs of r²SCAN."], "values": {"bulk modulus": 59.9, "isotropic Poisson's ratio": 0.36, "elastic constant C₁₁": 86.2, "elastic constant C₁₂": 50.3, "elastic constant C₁₃": 43.1, "elastic constant C₃₃": 93.9, "elastic constant C₄₄": 16.2}, "minus_measured": {"bulk modulus": -2.1, "isotropic Poisson's ratio": -0.004, "elastic constant C₁₁": -0.3, "elastic constant C₁₂": -3.7, "elastic constant C₁₃": -4.2, "elastic constant C₃₃": -0.5, "elastic constant C₄₄": 1.2}, "vCPU_hours": 0.66, "longest_run": "Our DFT code, PBE0 relaxation in a fixed cell for the elastic constants (4 atoms, 75 k-points, 2 steps): 75 s on 16 vCPUs (AMD EPYC)"}, {"method": "r²SCAN0", "program": "our DFT code", "structure_from": "r²SCAN0", "calculation": "small strains in a hybrid", "notes": ["Our DFT code strained the relaxed crystal in r²SCAN0. Its stresses are corrected for a coarse k-mesh by runs of r²SCAN."], "values": {"bulk modulus": 64.0, "isotropic Poisson's ratio": 0.371, "elastic constant C₁₁": 89.6, "elastic constant C₁₂": 54.8, "elastic constant C₁₃": 47.6, "elastic constant C₃₃": 97.3, "elastic constant C₄₄": 15.9}, "minus_measured": {"bulk modulus": 2.0, "isotropic Poisson's ratio": 0.007, "elastic constant C₁₁": 3.1, "elastic constant C₁₂": 0.8, "elastic constant C₁₃": 0.3, "elastic constant C₃₃": 2.9, "elastic constant C₄₄": 0.9}, "vCPU_hours": 0.64, "longest_run": "Our DFT code, r²SCAN0 relaxation in a fixed cell for the elastic constants (4 atoms, 75 k-points, 2 steps): 45 s on 16 vCPUs (AMD EPYC)"}, {"method": "r²SCANh", "program": "our DFT code", "structure_from": "r²SCANh", "calculation": "small strains in a hybrid", "notes": ["Our DFT code strained the relaxed crystal in r²SCANh. Its stresses are corrected for a coarse k-mesh by runs of r²SCAN."], "values": {"bulk modulus": 61.9, "isotropic Poisson's ratio": 0.372, "elastic constant C₁₁": 86.4, "elastic constant C₁₂": 53.3, "elastic constant C₁₃": 45.7, "elastic constant C₃₃": 94.5, "elastic constant C₄₄": 15.2}, "minus_measured": {"bulk modulus": -0.1, "isotropic Poisson's ratio": 0.008, "elastic constant C₁₁": -0.1, "elastic constant C₁₂": -0.7, "elastic constant C₁₃": -1.6, "elastic constant C₃₃": 0.1, "elastic constant C₄₄": 0.2}, "vCPU_hours": 0.69, "longest_run": "Our DFT code, r²SCAN relaxation in a fixed cell for the elastic constants (4 atoms, 245 k-points, 3 steps): 50 s on 4 vCPUs (AMD EPYC)"}]}}